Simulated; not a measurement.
{"formula": "Y3Ga5O12", "space_group": "Ia-3d", "property": "permittivity and refractive index", "units": {}, "notes": ["An index that is measured with visible or near-infrared light lies above its long-wavelength limit, and the more so the nearer the light is to the gap.", "The starting structure is a measured one from the Crystallography Open Database, with 80 atoms in the primitive cell.", "A method without structure_from relaxed the crystal itself. Its time sums all of its runs on this crystal, with any search of magnetic orders. A method with structure_from starts from that ground state, whose runs its time leaves out, and so does one with relaxed_again_from, which then relaxes the crystal by its own method. Runs on elements and free atoms, which many crystals share, are mostly left out too. Machines differ, so like runs' times can differ severalfold. K-points are counted before symmetry."], "notes_on_several_methods": [{"methods": ["B3LYP, of the electrons alone, at long wavelengths", "HSE06+D3, of the electrons alone, at long wavelengths", "HSE06, of the electrons alone, at long wavelengths", "HSEsol, of the electrons alone, at long wavelengths", "PBE0, of the electrons alone, at long wavelengths", "r²SCAN0, of the electrons alone, at long wavelengths", "r²SCANh, of the electrons alone, at long wavelengths"], "note": "The force constants come from a coarser k-mesh than usual, and are corrected by the change that r²SCAN shows between the two."}], "measured": [{"quantity": "refractive index", "value": 1.916, "conditions": "for light of 1,086.7 nm, by minimum deviation, on a single crystal", "source": "Holton et al., AFML-TR-74-126, 1974"}], "calculated": {"the local density approximation": [{"method": "LDA, of the electrons alone, at long wavelengths", "program": "dft", "structure_from": "LDA", "calculation": "the dielectric response", "qualified_as": {"refractive index": "not at the measured wavelength"}, "values": {"refractive index": 2.04}, "vCPU_hours": 17, "longest_run": "LDA DFPT Γ-point phonons, permittivity and Born charges with their ground state (80 atoms, 3×3×3 k-mesh, 4×4×4 k-mesh for the field's response in a reduced basis): 32 min on 32 vCPUs (Intel Xeon)"}], "GGAs": [{"method": "BLYP, of the electrons alone, at long wavelengths", "program": "dft", "structure_from": "BLYP", "calculation": "the dielectric response", "qualified_as": {"refractive index": "not at the measured wavelength"}, "values": {"refractive index": 2.03}, "vCPU_hours": 10, "longest_run": "BLYP DFPT Γ-point phonons, permittivity and Born charges with their ground state (80 atoms, 3×3×3 k-mesh, 4×4×4 k-mesh for the field's response in a reduced basis): 19 min on 32 vCPUs (AMD EPYC)"}, {"method": "PBE, of the electrons alone, at long wavelengths", "program": "dft", "structure_from": "PBE", "calculation": "the dielectric response", "qualified_as": {"refractive index": "not at the measured wavelength"}, "values": {"refractive index": 2.04}, "vCPU_hours": 18, "longest_run": "PBE DFPT Γ-point phonons, permittivity and Born charges with their ground state (80 atoms, 3×3×3 k-mesh, 4×4×4 k-mesh for the field's response in a reduced basis): 34 min on 32 vCPUs (Intel Xeon)"}, {"method": "PBEsol, of the electrons alone, at long wavelengths", "program": "dft", "structure_from": "PBEsol", "calculation": "the dielectric response", "qualified_as": {"refractive index": "not at the measured wavelength"}, "values": {"refractive index": 2.05}, "vCPU_hours": 19, "longest_run": "PBEsol DFPT Γ-point phonons, permittivity and Born charges with their ground state (80 atoms, 3×3×3 k-mesh, 4×4×4 k-mesh for the field's response in a reduced basis): 35 min on 32 vCPUs (Intel Xeon)"}, {"method": "revPBE, of the electrons alone, at long wavelengths", "program": "dft", "structure_from": "revPBE", "calculation": "the dielectric response", "qualified_as": {"refractive index": "not at the measured wavelength"}, "values": {"refractive index": 2.04}, "vCPU_hours": 8.1, "longest_run": "revPBE DFPT Γ-point phonons, permittivity and Born charges with their ground state (80 atoms, 3×3×3 k-mesh, 4×4×4 k-mesh for the field's response in a reduced basis): 15 min on 32 vCPUs (AMD EPYC)"}, {"method": "RPBE, of the electrons alone, at long wavelengths", "program": "dft", "structure_from": "RPBE", "calculation": "the dielectric response", "qualified_as": {"refractive index": "not at the measured wavelength"}, "values": {"refractive index": 2.04}, "vCPU_hours": 7.8, "longest_run": "RPBE DFPT Γ-point phonons, permittivity and Born charges with their ground state (80 atoms, 3×3×3 k-mesh, 4×4×4 k-mesh for the field's response in a reduced basis): 15 min on 32 vCPUs (AMD EPYC)"}], "GGAs with dispersion forces": [{"method": "PBE+D3, of the electrons alone, at long wavelengths", "program": "dft", "structure_from": "PBE+D3", "calculation": "the dielectric response", "qualified_as": {"refractive index": "not at the measured wavelength"}, "values": {"refractive index": 2.04}, "vCPU_hours": 13, "longest_run": "PBE+D3 DFPT Γ-point phonons, permittivity and Born charges with their ground state (80 atoms, 3×3×3 k-mesh, 4×4×4 k-mesh for the field's response in a reduced basis): 25 min on 32 vCPUs (AMD EPYC)"}, {"method": "revPBE+D3, of the electrons alone, at long wavelengths", "program": "dft", "structure_from": "revPBE+D3", "calculation": "the dielectric response", "qualified_as": {"refractive index": "not at the measured wavelength"}, "values": {"refractive index": 2.03}, "vCPU_hours": 10, "longest_run": "revPBE+D3 DFPT Γ-point phonons, permittivity and Born charges with their ground state (80 atoms, 3×3×3 k-mesh, 4×4×4 k-mesh for the field's response in a reduced basis): 19 min on 32 vCPUs (AMD EPYC)"}], "meta-GGAs": [{"method": "r²SCAN+D3, of the electrons alone, at long wavelengths", "program": "dft", "structure_from": "r²SCAN+D3", "calculation": "the dielectric response", "qualified_as": {"refractive index": "not at the measured wavelength"}, "values": {"refractive index": 1.96}, "vCPU_hours": 18, "longest_run": "r²SCAN+D3 DFPT Γ-point phonons, permittivity and Born charges with their ground state (80 atoms, 3×3×3 k-mesh): 69 min on 16 vCPUs (AMD EPYC)"}, {"method": "r²SCAN, of the electrons alone, at long wavelengths", "program": "dft", "structure_from": "r²SCAN", "calculation": "the dielectric response", "qualified_as": {"refractive index": "not at the measured wavelength"}, "values": {"refractive index": 1.96}, "vCPU_hours": 30, "longest_run": "r²SCAN DFPT Γ-point phonons, permittivity and Born charges with their ground state (80 atoms, 3×3×3 k-mesh): 1.9 h on 16 vCPUs (Intel Xeon)"}, {"method": "r²SCAN, of the electrons alone, at long wavelengths", "program": "dft", "structure_from": "r²SCAN+rVV10", "calculation": "the dielectric response", "qualified_as": {"refractive index": "not at the measured wavelength"}, "values": {"refractive index": 1.96}, "vCPU_hours": 8.1, "longest_run": "r²SCAN+rVV10 finite-difference Γ-point phonons with their ground state (80 atoms, 3×3×3 k-mesh): 25 min on 16 vCPUs (AMD EPYC)"}, {"method": "r²SCAN, of the electrons alone, at long wavelengths", "program": "dft", "structure_from": "r²SCAN+D4", "calculation": "the dielectric response", "qualified_as": {"refractive index": "not at the measured wavelength"}, "values": {"refractive index": 1.96}, "vCPU_hours": 3.4, "longest_run": "r²SCAN+D4 finite-difference Γ-point phonons with their ground state (80 atoms, 3×3×3 k-mesh): 8.8 min on 16 vCPUs (AMD EPYC)"}], "hybrid functionals": [{"method": "B3LYP, of the electrons alone, at long wavelengths", "program": "dft", "structure_from": "B3LYP", "calculation": "the dielectric response", "qualified_as": {"refractive index": "not at the measured wavelength"}, "values": {"refractive index": 1.91}, "vCPU_hours": 164, "longest_run": "B3LYP DFPT Γ-point phonons with their ground state (80 atoms, 2×2×2 k-mesh): 4.2 h on 32 vCPUs (AMD EPYC)"}, {"method": "HSE06+D3, of the electrons alone, at long wavelengths", "program": "dft", "structure_from": "HSE06+D3", "calculation": "the dielectric response", "qualified_as": {"refractive index": "not at the measured wavelength"}, "values": {"refractive index": 1.91}, "vCPU_hours": 144, "longest_run": "HSE06+D3 DFPT Γ-point phonons with their ground state (80 atoms, 2×2×2 k-mesh): 3.4 h on 32 vCPUs (AMD EPYC)"}, {"method": "HSE06, of the electrons alone, at long wavelengths", "program": "dft", "structure_from": "HSE06", "calculation": "the dielectric response", "qualified_as": {"refractive index": "not at the measured wavelength"}, "values": {"refractive index": 1.91}, "vCPU_hours": 140, "longest_run": "HSE06 DFPT Γ-point phonons with their ground state (80 atoms, 2×2×2 k-mesh): 3.5 h on 32 vCPUs (AMD EPYC)"}, {"method": "HSEsol, of the electrons alone, at long wavelengths", "program": "dft", "structure_from": "HSEsol", "calculation": "the dielectric response", "qualified_as": {"refractive index": "not at the measured wavelength"}, "values": {"refractive index": 1.92}, "vCPU_hours": 288, "longest_run": "HSEsol DFPT Γ-point phonons with their ground state (80 atoms, 2×2×2 k-mesh): 8.1 h on 32 vCPUs (Intel Xeon)"}, {"method": "PBE0, of the electrons alone, at long wavelengths", "program": "dft", "structure_from": "PBE0", "calculation": "the dielectric response", "qualified_as": {"refractive index": "not at the measured wavelength"}, "values": {"refractive index": 1.91}, "vCPU_hours": 228, "longest_run": "PBE0 DFPT Γ-point phonons with their ground state (80 atoms, 2×2×2 k-mesh): 6.4 h on 32 vCPUs (Intel Xeon)"}, {"method": "r²SCAN with independent particles and HSE06's gap, at 589 nm", "program": "dft", "structure_from": "r²SCAN", "calculation": "an absorption spectrum", "qualified_as": {"refractive index": "not at the measured wavelength"}, "values": {"refractive index": 1.92}, "vCPU_hours": 3.6, "longest_run": "r²SCAN single point with independent-particle optics (80 atoms, 3×3×3 k-mesh, 271 empty bands): 7.0 min on 16 vCPUs (AMD EPYC)", "time_is_shared_with": ["r²SCAN with independent particles and HSE06's gap, at long wavelengths"]}, {"method": "r²SCAN with independent particles and HSE06's gap, at long wavelengths", "program": "dft", "structure_from": "r²SCAN", "calculation": "an absorption spectrum", "qualified_as": {"refractive index": "not at the measured wavelength"}, "values": {"refractive index": 1.89}, "vCPU_hours": 3.6, "longest_run": "r²SCAN single point with independent-particle optics (80 atoms, 3×3×3 k-mesh, 271 empty bands): 7.0 min on 16 vCPUs (AMD EPYC)", "time_is_shared_with": ["r²SCAN with independent particles and HSE06's gap, at 589 nm"]}, {"method": "r²SCAN0, of the electrons alone, at long wavelengths", "program": "dft", "structure_from": "r²SCAN0", "calculation": "the dielectric response", "qualified_as": {"refractive index": "not at the measured wavelength"}, "values": {"refractive index": 1.87}, "vCPU_hours": 258, "longest_run": "r²SCAN0 DFPT Γ-point phonons with their ground state (80 atoms, 2×2×2 k-mesh): 6.9 h on 32 vCPUs (Intel Xeon)"}, {"method": "r²SCANh, of the electrons alone, at long wavelengths", "program": "dft", "structure_from": "r²SCANh", "calculation": "the dielectric response", "qualified_as": {"refractive index": "not at the measured wavelength"}, "values": {"refractive index": 1.92}, "vCPU_hours": 155, "longest_run": "r²SCANh DFPT Γ-point phonons with their ground state (80 atoms, 2×2×2 k-mesh): 3.7 h on 32 vCPUs (AMD EPYC)"}]}}